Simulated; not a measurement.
{"formula": "Na2WO4", "space_group": "Fd-3m", "property": "formation and cohesive energy", "units": {"formation energy": "eV per atom", "cohesive energy": "eV per atom"}, "notes": ["A measured enthalpy of formation is usually for about 298 K, and from the elements in their standard states. It includes zero-point motion and the heat that the compound and its elements take up from 0 K, which a calculated formation energy leaves out.", "The measured volume is a single paper's, mostly at room temperature, and other papers' can differ from it by 1 or 2%.", "The starting structure is a measured one from the Crystallography Open Database, with 14 atoms in the primitive cell.", "The ground states with a U are in PBE+U (U = 6.2 eV on W).", "A method without structure_from relaxed the crystal itself. Its time sums all of its runs on this crystal, with any search of magnetic orders. A method with structure_from starts from that ground state, whose runs its time leaves out, and so does one with relaxed_again_from, which then relaxes the crystal by its own method. Runs on elements and free atoms, which many crystals share, are mostly left out too. Machines differ, so like runs' times can differ severalfold. K-points are counted before symmetry."], "measured": [{"quantity": "enthalpy of formation", "value": -2.287, "conditions": "at 298 K, by reaction calorimetry, taken here to be of the form with space group Fd-3m", "source": "assessed by Benalia et al., Journal of Physical and Chemical Reference Data, 2023"}, {"quantity": "cohesive energy", "value": 5.34, "conditions": "as an enthalpy, which we made from the first enthalpy of formation above and the elements' measured enthalpies of atomisation at 298 K", "source": "for the elements, Cox et al., CODATA Key Values for Thermodynamics, 1989; McBride et al., NASA Glenn Coefficients for Calculating Thermodynamic Properties of Individual Species, 2002", "remark": "Vibrations, and the free atoms' spin–orbit coupling, usually put such a value below the cohesive energy that is calculated without them, most of all with light or with heavy elements."}], "calculated": {"learned potentials": [{"method": "PET-MAD (a learned potential that was trained on r²SCAN), at its own relaxed structure and not DFT's", "program": "UPET 0.3.1; MACE 0.3.16; ASE 3.30", "values": {"formation energy": -2.348}, "minus_measured": {"formation energy": -0.061}, "vCPU_hours": 0.37, "longest_run": "The learned potentials MACE-MPA-0, PET-MAD, PET-OMat and PET-OMATPES, relaxation in each (8 atoms): 48 s on 4 vCPUs (AMD EPYC)", "time_is_shared_with": ["PET-OMATPES"]}, {"method": "PET-OMATPES (a learned potential that was trained on r²SCAN), at its own relaxed structure and not DFT's", "program": "UPET 0.3.1; MACE 0.3.16; ASE 3.30", "values": {"formation energy": -2.306}, "minus_measured": {"formation energy": -0.019}, "vCPU_hours": 0.37, "longest_run": "The learned potentials MACE-MPA-0, PET-MAD, PET-OMat and PET-OMATPES, relaxation in each (8 atoms): 48 s on 4 vCPUs (AMD EPYC)", "time_is_shared_with": ["PET-MAD"]}], "the local density approximation": [{"method": "LDA", "program": "our DFT code", "notes": ["Its PAW files were made for PBE, and in tests two programs' LDA formation energies typically differed by 0.01 eV per atom, and by 0.02 in oxides."], "values": {"formation energy": -2.378}, "minus_measured": {"formation energy": -0.091}, "volume_above_measured_percent": -6.4, "vCPU_hours": 0.031, "longest_run": "Our DFT code, LDA relaxation (14 atoms, 4×4×4 k-mesh, 5 steps): 12 s on 4 vCPUs (Intel Xeon)"}], "GGAs": [{"method": "BLYP", "program": "our DFT code", "values": {"formation energy": -2.349}, "minus_measured": {"formation energy": -0.062}, "volume_above_measured_percent": 6.2, "vCPU_hours": 0.041, "longest_run": "Our DFT code, BLYP relaxation (14 atoms, 4×4×4 k-mesh, 7 steps): 16 s on 4 vCPUs (Intel Xeon)"}, {"method": "PBE", "program": "VASP 6.6.1", "values": {"formation energy": -2.169}, "minus_measured": {"formation energy": 0.118}, "volume_above_measured_percent": 3.9}, {"method": "PBE", "program": "our DFT code", "values": {"formation energy": -2.171}, "minus_measured": {"formation energy": 0.116}, "volume_above_measured_percent": 3.7, "vCPU_hours": 0.028, "longest_run": "Our DFT code, PBE single point (14 atoms, 4×4×4 k-mesh, spin-polarised): 7 s on 4 vCPUs (Intel Xeon)"}, {"method": "PBEsol", "program": "our DFT code", "values": {"formation energy": -2.172}, "minus_measured": {"formation energy": 0.115}, "volume_above_measured_percent": -0.7, "vCPU_hours": 0.031, "longest_run": "Our DFT code, PBEsol relaxation (14 atoms, 4×4×4 k-mesh, 4 steps): 9 s on 4 vCPUs (Intel Xeon)"}, {"method": "PBEsol", "program": "VASP 6.6.1", "values": {"formation energy": -2.171}, "minus_measured": {"formation energy": 0.116}, "volume_above_measured_percent": -0.3}, {"method": "revPBE", "program": "our DFT code", "values": {"formation energy": -2.075}, "minus_measured": {"formation energy": 0.212}, "volume_above_measured_percent": 8.9, "vCPU_hours": 0.031, "longest_run": "Our DFT code, revPBE relaxation (14 atoms, 4×4×4 k-mesh, 8 steps): 13 s on 4 vCPUs (AMD EPYC)"}, {"method": "RPBE", "program": "our DFT code", "values": {"formation energy": -2.08}, "minus_measured": {"formation energy": 0.207}, "volume_above_measured_percent": 9.9, "vCPU_hours": 0.041, "longest_run": "Our DFT code, RPBE relaxation (14 atoms, 4×4×4 k-mesh, 8 steps): 19 s on 4 vCPUs (Intel Xeon)"}], "GGAs with dispersion forces": [{"method": "BEEF-vdW", "program": "VASP 6.6.1", "values": {"formation energy": -2.227}, "minus_measured": {"formation energy": 0.06}, "volume_above_measured_percent": 4.7}, {"method": "optB86b-vdW", "program": "VASP 6.6.1", "values": {"formation energy": -2.293}, "minus_measured": {"formation energy": -0.006}, "volume_above_measured_percent": 0.1}, {"method": "optB88-vdW", "program": "VASP 6.6.1", "values": {"formation energy": -2.393}, "minus_measured": {"formation energy": -0.106}, "volume_above_measured_percent": 0.1}, {"method": "PBE+D3", "program": "our DFT code", "values": {"formation energy": -2.203}, "minus_measured": {"formation energy": 0.084}, "volume_above_measured_percent": -0.3, "vCPU_hours": 0.026, "longest_run": "Our DFT code, PBE+D3 relaxation (14 atoms, 4×4×4 k-mesh, 5 steps): 7 s on 4 vCPUs (AMD EPYC)"}, {"method": "rev-vdW-DF2", "program": "VASP 6.6.1", "values": {"formation energy": -2.281}, "minus_measured": {"formation energy": 0.006}, "volume_above_measured_percent": 0.4}, {"method": "revPBE+D3", "program": "our DFT code", "values": {"formation energy": -2.139}, "minus_measured": {"formation energy": 0.148}, "volume_above_measured_percent": 0.6, "vCPU_hours": 0.036, "longest_run": "Our DFT code, revPBE+D3 relaxation (14 atoms, 4×4×4 k-mesh, 5 steps): 14 s on 4 vCPUs (Intel Xeon)"}, {"method": "rVV10", "program": "VASP 6.6.1", "values": {"formation energy": -2.333}, "minus_measured": {"formation energy": -0.046}, "volume_above_measured_percent": 0.5}, {"method": "vdW-DF-cx", "program": "VASP 6.6.1", "values": {"formation energy": -2.215}, "minus_measured": {"formation energy": 0.072}, "volume_above_measured_percent": 1.2}, {"method": "vdW-DF2", "program": "VASP 6.6.1", "values": {"formation energy": -2.522}, "minus_measured": {"formation energy": -0.235}, "volume_above_measured_percent": 4.3}, {"method": "vdW-DF3-opt2", "program": "VASP 6.6.1", "values": {"formation energy": -2.304}, "minus_measured": {"formation energy": -0.017}, "volume_above_measured_percent": -0.7}, {"method": "BEEF-vdW, with its ensemble's spread", "program": "VASP 6.6.1", "relaxed_again_from": "r²SCAN", "uncertainty_of_the_calculation": {"formation energy": 0.22}, "values": {"formation energy": -2.227}, "minus_measured": {"formation energy": 0.06}}], "meta-GGAs": [{"method": "LAK", "program": "VASP 6.6.1", "values": {"formation energy": -2.442}, "minus_measured": {"formation energy": -0.155}, "volume_above_measured_percent": -2.4}, {"method": "MS2", "program": "VASP 6.6.1", "values": {"formation energy": -2.166}, "minus_measured": {"formation energy": 0.121}, "volume_above_measured_percent": -1.4}, {"method": "revTPSS", "program": "VASP 6.6.1", "notes": ["In our tests this functional took one or more elements, which it isn't run on, to energies that seem too low by over 0.1 eV per atom. A compound could do the same."], "values": {"formation energy": -2.101}, "minus_measured": {"formation energy": 0.186}, "volume_above_measured_percent": 1.3}, {"method": "r²SCAN", "program": "our DFT code", "values": {"formation energy": -2.339, "cohesive energy": 5.41}, "minus_measured": {"formation energy": -0.052, "cohesive energy": 0.07}, "volume_above_measured_percent": -1.4, "vCPU_hours": 0.048, "longest_run": "Our DFT code, r²SCAN single point (14 atoms, 4×4×4 k-mesh, spin-polarised): 13 s on 4 vCPUs (Intel Xeon)"}, {"method": "r²SCAN", "program": "VASP 6.6.1", "values": {"formation energy": -2.35, "cohesive energy": 5.4}, "minus_measured": {"formation energy": -0.063, "cohesive energy": 0.06}, "volume_above_measured_percent": -1.8}, {"method": "r²SCAN", "program": "ABINIT 10.8.3", "notes": ["With this program's PAW files, the formation energies of some oxides, nitrides and fluorides lay 0.04 to 0.07 eV per atom from another program's in tests."], "values": {"formation energy": -2.317}, "minus_measured": {"formation energy": -0.03}, "volume_above_measured_percent": -0.5}, {"method": "r²SCAN+D3", "program": "our DFT code", "values": {"formation energy": -2.359}, "minus_measured": {"formation energy": -0.072}, "volume_above_measured_percent": -3.1, "vCPU_hours": 0.044, "longest_run": "Our DFT code, r²SCAN+D3 relaxation (14 atoms, 4×4×4 k-mesh, 4 steps): 15 s on 4 vCPUs (Intel Xeon)"}, {"method": "r²SCAN+D4", "program": "our DFT code", "values": {"formation energy": -2.36}, "minus_measured": {"formation energy": -0.073}, "volume_above_measured_percent": -2.4, "vCPU_hours": 0.048, "longest_run": "Our DFT code, r²SCAN+D4 single point (14 atoms, 4×4×4 k-mesh, spin-polarised): 12 s on 4 vCPUs (Intel Xeon)"}, {"method": "r²SCAN+rVV10", "program": "our DFT code", "values": {"formation energy": -2.357, "cohesive energy": 5.51}, "minus_measured": {"formation energy": -0.07, "cohesive energy": 0.17}, "volume_above_measured_percent": -3.1, "vCPU_hours": 0.081, "longest_run": "Our DFT code, r²SCAN+rVV10 relaxation (14 atoms, 4×4×4 k-mesh, 4 steps): 23 s on 4 vCPUs (AMD EPYC)"}, {"method": "SCAN", "program": "VASP 6.6.1", "values": {"formation energy": -2.349}, "minus_measured": {"formation energy": -0.062}, "volume_above_measured_percent": -3.3}, {"method": "r²SCAN+rVV10, corrected for spin–orbit coupling", "program": "our DFT code", "structure_from": "r²SCAN+rVV10", "spin_orbit_shift_from": {"formation energy": "r²SCAN+rVV10+SOC in our DFT code", "cohesive energy": "r²SCAN+rVV10+SOC in our DFT code"}, "values": {"formation energy": -2.35, "cohesive energy": 5.45}, "minus_measured": {"formation energy": -0.063, "cohesive energy": 0.11}, "vCPU_hours": 0.093, "longest_run": "Our DFT code, r²SCAN+rVV10+SOC single point with band energies (14 atoms, 3×3×3 k-mesh, bands at 10 k-points): 21 s on 16 vCPUs (Intel Xeon)"}, {"method": "r²SCAN, corrected for spin–orbit coupling", "program": "our DFT code", "structure_from": "r²SCAN", "spin_orbit_shift_from": {"formation energy": "r²SCAN+SOC in our DFT code", "cohesive energy": "r²SCAN+SOC in our DFT code"}, "values": {"formation energy": -2.332, "cohesive energy": 5.35}, "minus_measured": {"formation energy": -0.045, "cohesive energy": 0.01}, "vCPU_hours": 0.026, "longest_run": "Our DFT code, r²SCAN+SOC single point with band energies (14 atoms, 3×3×3 k-mesh, bands at 10 k-points): 23 s on 4 vCPUs (AMD EPYC)"}], "functionals with a Hubbard U": [{"method": "PBE+U", "program": "our DFT code", "is_fitted_to_such_measurements": true, "notes": ["The reference energies of O₂, F₂, Cl₂ and each metal with a U, and most values of U, were fitted to measured formation enthalpies, which may have included this crystal's."], "values": {"formation energy": -2.255}, "minus_measured": {"formation energy": 0.032}, "volume_above_measured_percent": 4.0, "vCPU_hours": 0.042, "longest_run": "Our DFT code, PBE+U single point with band energies (14 atoms, 6×6×6 k-mesh, bands at 32 k-points): 10 s on 4 vCPUs (Intel Xeon)"}], "hybrid functionals": [{"method": "B3LYP", "program": "our DFT code", "values": {"formation energy": -2.374}, "minus_measured": {"formation energy": -0.087}, "volume_above_measured_percent": 2.4, "vCPU_hours": 0.26, "longest_run": "Our DFT code, B3LYP relaxation (14 atoms, 16 k-points, 4 steps): 30 s on 16 vCPUs (Intel Xeon)"}, {"method": "HSE06", "program": "our DFT code", "values": {"formation energy": -2.162}, "minus_measured": {"formation energy": 0.125}, "volume_above_measured_percent": 0.6, "vCPU_hours": 0.26, "longest_run": "Our DFT code, HSE06 relaxation (14 atoms, 16 k-points, 4 steps): 29 s on 16 vCPUs (Intel Xeon)"}, {"method": "HSE06", "program": "VASP 6.6.1", "values": {"formation energy": -2.164}, "minus_measured": {"formation energy": 0.123}, "volume_above_measured_percent": 1.0}, {"method": "HSE06+D3", "program": "our DFT code", "values": {"formation energy": -2.176}, "minus_measured": {"formation energy": 0.111}, "volume_above_measured_percent": -3.9, "vCPU_hours": 0.28, "longest_run": "Our DFT code, HSE06+D3 relaxation (14 atoms, 16 k-points, 4 steps): 29 s on 16 vCPUs (Intel Xeon)"}, {"method": "HSEsol", "program": "our DFT code", "values": {"formation energy": -2.182}, "minus_measured": {"formation energy": 0.105}, "volume_above_measured_percent": -2.4, "vCPU_hours": 0.26, "longest_run": "Our DFT code, HSEsol single point with band energies (14 atoms, 3×3×3 k-mesh, bands at 2 k-points): 29 s on 16 vCPUs (Intel Xeon)"}, {"method": "PBE0", "program": "our DFT code", "values": {"formation energy": -2.172}, "minus_measured": {"formation energy": 0.115}, "volume_above_measured_percent": 0.4, "vCPU_hours": 0.34, "longest_run": "Our DFT code, PBE0 relaxation (14 atoms, 16 k-points, 4 steps): 57 s on 16 vCPUs (AMD EPYC)"}, {"method": "r²SCAN0", "program": "our DFT code", "values": {"formation energy": -2.285}, "minus_measured": {"formation energy": 0.002}, "volume_above_measured_percent": -2.6, "vCPU_hours": 0.39, "longest_run": "Our DFT code, r²SCAN0 relaxation (14 atoms, 16 k-points, 4 steps): 62 s on 16 vCPUs (AMD EPYC)"}, {"method": "r²SCANh", "program": "our DFT code", "values": {"formation energy": -2.317}, "minus_measured": {"formation energy": -0.03}, "volume_above_measured_percent": -1.9, "vCPU_hours": 0.18, "longest_run": "Our DFT code, r²SCANh relaxation (14 atoms, 16 k-points, 4 steps): 21 s on 16 vCPUs (AMD EPYC)"}, {"method": "HSE06, corrected for spin–orbit coupling", "program": "our DFT code", "structure_from": "HSE06", "spin_orbit_shift_from": {"formation energy": "r²SCAN+SOC in our DFT code"}, "values": {"formation energy": -2.156}, "minus_measured": {"formation energy": 0.131}, "vCPU_hours": 0.18, "longest_run": "Our DFT code, HSE06+SOC single point (14 atoms, 3×3×3 k-mesh): 36 s on 16 vCPUs (Intel Xeon)"}], "the RPA": [{"method": "RPA", "program": "VASP 6.6.1", "structure_from": "r²SCAN", "uncertainty_of_the_calculation": {"formation energy": 0.03, "cohesive energy": 0.05}, "notes": ["The RPA's orbitals, r²SCAN's and not PBEsol's, were chosen here partly because they matched measured energies and volumes slightly better, in tests that may have included this crystal.", "In our tests on seven salts of Na, the RPA's formation energies on r²SCAN's orbitals were lower in VASP than in a second program, by 0.02 to 0.04 eV per atom."], "values": {"formation energy": -2.29, "cohesive energy": 5.18}, "minus_measured": {"formation energy": 0.0, "cohesive energy": -0.16}}], "quantum Monte Carlo and coupled clusters": [{"method": "AFQMC", "program": "Our DFT code; VASP 6.6.1", "structure_from": "r²SCAN", "uncertainty_of_the_calculation": {"cohesive energy": 0.1}, "notes": ["Our DFT code calculated the energy by auxiliary-field quantum Monte Carlo (AFQMC) for the structure that r²SCAN relaxed, in a supercell of 14 atoms at one k-point, with a basis made from PBEsol's orbitals. VASP carried it to the infinite crystal by the random-phase approximation (RPA) on Hartree–Fock orbitals."], "values": {"cohesive energy": 5.43}, "minus_measured": {"cohesive energy": 0.09}}, {"method": "diffusion Monte Carlo", "program": "QMCPACK 4.4.0; Quantum ESPRESSO 7.5", "structure_from": "r²SCAN", "uncertainty_of_the_calculation": {"cohesive energy": 0.07}, "notes": ["In our tests, compounds of Nb, Mo, Rh, Pd, W and Pt were bound too weakly, by up to 1.5 eV for each such atom, so the cohesive energy of Na₂WO₄ may be up to 0.21 eV per atom too low, beyond its error.", "Spin–orbit coupling, which is left out, lowers the free atoms by about 0.05 eV per atom, by measured or calculated levels, so the cohesive energy of Na₂WO₄ is too high by up to about that much, here and in a functional alike."], "values": {"cohesive energy": 5.3}, "minus_measured": {"cohesive energy": -0.04}}]}, "without_a_value": [{"methods": ["AM05 in VASP"], "why": "It ran, and gave no value of this that we count. Its report says: Elemental O couldn't be calculated in AM05, so there is no formation energy."}, {"methods": ["r²SCAN-L in VASP"], "why": "Our set-up doesn't run it."}, {"methods": ["OFR2 in VASP"], "why": "Our set-up doesn't run it."}]}